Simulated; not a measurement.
{"formula": "LiInS2", "space_group": "Pna2_1", "property": "permittivity and refractive index", "units": {}, "notes": ["An index that is measured with visible or near-infrared light lies above its long-wavelength limit, and the more so the nearer the light is to the gap.", "The starting structure is a measured one from the Crystallography Open Database, with 16 atoms in the primitive cell.", "A method without structure_from relaxed the crystal itself. Its time sums all of its runs on this crystal, with any search of magnetic orders. A method with structure_from starts from that ground state, whose runs its time leaves out, and so does one with relaxed_again_from, which then relaxes the crystal by its own method. Runs on elements and free atoms, which many crystals share, are mostly left out too. Machines differ, so like runs' times can differ severalfold. K-points are counted before symmetry."], "measured": [{"quantity": "refractive index along a", "value": 2.164, "conditions": "for light polarised along a, at 1,064 nm, at 293 K, on a single crystal", "source": "Fossier et al., arXiv:physics/0307082, 2003", "remark": "In this crystal's measurements, a, b and c should be those of about 6.89, 8.05 and 6.47 Å. They haven't been renamed to suit the calculated cell, which may name its axes otherwise, as may the papers."}, {"quantity": "refractive index along b", "value": 2.129, "conditions": "for light polarised along b, at 1,064 nm, at 293 K, on a single crystal", "source": "Fossier et al., arXiv:physics/0307082, 2003", "remark": "In this crystal's measurements, a, b and c should be those of about 6.89, 8.05 and 6.47 Å. They haven't been renamed to suit the calculated cell, which may name its axes otherwise, as may the papers."}, {"quantity": "refractive index along c", "value": 2.173, "conditions": "for light polarised along c, at 1,064 nm, at 293 K, on a single crystal", "source": "Fossier et al., arXiv:physics/0307082, 2003", "remark": "In this crystal's measurements, a, b and c should be those of about 6.89, 8.05 and 6.47 Å. They haven't been renamed to suit the calculated cell, which may name its axes otherwise, as may the papers."}], "calculated": {"hybrid functionals": [{"method": "r²SCAN with independent particles and HSE06's gap, at 589 nm", "program": "dft", "structure_from": "r²SCAN", "calculation": "an absorption spectrum", "qualified_as": {"refractive index": "a mean over directions; not at the measured wavelength"}, "values": {"refractive index": 2.26}, "vCPU_hours": 1.0, "longest_run": "r²SCAN single point with independent-particle optics (16 atoms, 48 k-points, 69 empty bands): 11 min on 4 vCPUs (Intel Xeon)", "time_is_shared_with": ["r²SCAN with independent particles and HSE06's gap, at long wavelengths"]}, {"method": "r²SCAN with independent particles and HSE06's gap, at long wavelengths", "program": "dft", "structure_from": "r²SCAN", "calculation": "an absorption spectrum", "qualified_as": {"refractive index": "a mean over directions; not at the measured wavelength"}, "values": {"refractive index": 2.16}, "vCPU_hours": 1.0, "longest_run": "r²SCAN single point with independent-particle optics (16 atoms, 48 k-points, 69 empty bands): 11 min on 4 vCPUs (Intel Xeon)", "time_is_shared_with": ["r²SCAN with independent particles and HSE06's gap, at 589 nm"]}]}}